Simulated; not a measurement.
{"formula": "Cs", "space_group": "Im-3m", "property": "cell", "units": {"volume": "Å³ per atom", "a": "Å"}, "notes": ["The measured volume is a single paper's, mostly at room temperature, and other papers' can differ from it by 1 or 2%.", "A calculated cell leaves out zero-point and thermal expansion, unless its method names them.", "The starting structure is a measured one from the Crystallography Open Database, with 1 atom in the primitive cell.", "Each ground state has the lowest of a few collinear magnetic orders, which needn't be the real crystal's.", "A method without structure_from relaxed the crystal itself. Its time sums all of its runs on this crystal, with any search of magnetic orders. A method with structure_from starts from that ground state, whose runs its time leaves out, and so does one with relaxed_again_from, which then relaxes the crystal by its own method. Runs on elements and free atoms, which many crystals share, are mostly left out too. Machines differ, so like runs' times can differ severalfold. K-points are counted before symmetry."], "measured": [{"quantity": "volume", "value": 111.66, "conditions": "at 78 K", "source": "Barrett, Acta Crystallographica, 1956; COD 9011011"}, {"quantity": "a", "value": 6.067, "conditions": "at 78 K", "source": "Barrett, Acta Crystallographica, 1956; COD 9011011"}], "calculated": {"the local density approximation": [{"method": "LDA", "program": "our DFT code", "values": {"volume": 95.7, "a": 5.763}, "minus_measured": {"volume": -15.96, "a": -0.304}, "volume_above_measured_percent": -14.3, "magnetic_order": "none", "vCPU_hours": 0.024, "longest_run": "Our DFT code, LDA relaxation (1 atom, 13×13×13 k-mesh, 4 steps): 8 s on 4 vCPUs (AMD EPYC)"}], "GGAs": [{"method": "AM05", "program": "VASP 6.6.1", "values": {"volume": 117.86, "a": 6.177}, "minus_measured": {"volume": 6.2, "a": 0.11}, "volume_above_measured_percent": 5.6, "magnetic_order": "none"}, {"method": "BLYP", "program": "our DFT code", "values": {"volume": 124.47, "a": 6.291}, "minus_measured": {"volume": 12.81, "a": 0.224}, "volume_above_measured_percent": 11.5, "magnetic_order": "none", "vCPU_hours": 0.022, "longest_run": "Our DFT code, BLYP relaxation (1 atom, 10×10×10 k-mesh, 6 steps): 6 s on 4 vCPUs (AMD EPYC)"}, {"method": "PBE", "program": "our DFT code", "values": {"volume": 116.66, "a": 6.156}, "minus_measured": {"volume": 5.0, "a": 0.089}, "volume_above_measured_percent": 4.5, "magnetic_order": "none", "vCPU_hours": 0.042, "longest_run": "Our DFT code, PBE relaxation (1 atom, 13×13×13 k-mesh, 4 steps): 18 s on 4 vCPUs (Intel Xeon)"}, {"method": "PBEsol", "program": "our DFT code", "values": {"volume": 108.29, "a": 6.005}, "minus_measured": {"volume": -3.37, "a": -0.062}, "volume_above_measured_percent": -3.0, "magnetic_order": "none", "vCPU_hours": 0.026, "longest_run": "Our DFT code, PBEsol relaxation (1 atom, 13×13×13 k-mesh, 4 steps): 8 s on 4 vCPUs (AMD EPYC)"}, {"method": "revPBE", "program": "our DFT code", "values": {"volume": 129.42, "a": 6.373}, "minus_measured": {"volume": 17.76, "a": 0.306}, "volume_above_measured_percent": 15.9, "magnetic_order": "none", "vCPU_hours": 0.029, "longest_run": "Our DFT code, revPBE relaxation (1 atom, 10×10×10 k-mesh, spin-polarised, 7 steps): 11 s on 4 vCPUs (AMD EPYC)"}, {"method": "RPBE", "program": "our DFT code", "values": {"volume": 131.85, "a": 6.413}, "minus_measured": {"volume": 20.19, "a": 0.346}, "volume_above_measured_percent": 18.1, "magnetic_order": "none", "vCPU_hours": 0.036, "longest_run": "Our DFT code, RPBE relaxation (1 atom, 10×10×10 k-mesh, spin-polarised, 7 steps): 19 s on 4 vCPUs (Intel Xeon)"}, {"method": "PBEsol, at 300 K with vibrations, on the crystal relaxed again in that", "program": "Our DFT code; the learned potential PET-OMAD; the learned potential PET-MAD; the learned potential PET-OMat", "relaxed_again_from": "r²SCAN", "calculation": "quasi-harmonic phonons", "notes": ["Learned potentials only chose its wavevectors and screened its stability."], "caution": "Some of these results are doubtful; see the notes after them.", "values": {"volume": 115.97}, "details": {"volume": "and 108.29 without them"}, "minus_measured": {"volume": 4.31}, "vCPU_hours": 1.8, "longest_run": "Our DFT code, PBEsol single point (8 atoms, 48 k-points): 80 s on 4 vCPUs (Intel Xeon)", "notes_on_the_results": {"notes": ["In PBEsol the crystal relaxed again to a volume 12% smaller than its ground state's. So a difference from a value for the ground state's structure may be partly the structure's."]}}], "GGAs with dispersion forces": [{"method": "BEEF-vdW", "program": "VASP 6.6.1", "values": {"volume": 122.71, "a": 6.261}, "minus_measured": {"volume": 11.05, "a": 0.194}, "volume_above_measured_percent": 9.9, "magnetic_order": "none"}, {"method": "optB86b-vdW", "program": "VASP 6.6.1", "values": {"volume": 104.99, "a": 5.944}, "minus_measured": {"volume": -6.67, "a": -0.123}, "volume_above_measured_percent": -6.0, "magnetic_order": "none"}, {"method": "optB88-vdW", "program": "VASP 6.6.1", "values": {"volume": 102.76, "a": 5.901}, "minus_measured": {"volume": -8.9, "a": -0.166}, "volume_above_measured_percent": -8.0, "magnetic_order": "none"}, {"method": "PBE+D3", "program": "our DFT code", "values": {"volume": 109.84, "a": 6.034}, "minus_measured": {"volume": -1.82, "a": -0.033}, "volume_above_measured_percent": -1.6, "magnetic_order": "none", "vCPU_hours": 0.036, "longest_run": "Our DFT code, PBE+D3 relaxation (1 atom, 13×13×13 k-mesh, 4 steps): 17 s on 4 vCPUs (Intel Xeon)"}, {"method": "rev-vdW-DF2", "program": "VASP 6.6.1", "values": {"volume": 106.72, "a": 5.976}, "minus_measured": {"volume": -4.94, "a": -0.091}, "volume_above_measured_percent": -4.4, "magnetic_order": "none"}, {"method": "revPBE+D3", "program": "our DFT code", "values": {"volume": 117.91, "a": 6.178}, "minus_measured": {"volume": 6.25, "a": 0.111}, "volume_above_measured_percent": 5.6, "magnetic_order": "none", "vCPU_hours": 0.032, "longest_run": "Our DFT code, revPBE+D3 relaxation (1 atom, 10×10×10 k-mesh, spin-polarised, 4 steps): 10 s on 4 vCPUs (AMD EPYC)"}, {"method": "rVV10", "program": "VASP 6.6.1", "values": {"volume": 100.24, "a": 5.853}, "minus_measured": {"volume": -11.42, "a": -0.214}, "volume_above_measured_percent": -10.2, "magnetic_order": "none"}, {"method": "vdW-DF-cx", "program": "VASP 6.6.1", "values": {"volume": 109.82, "a": 6.034}, "minus_measured": {"volume": -1.84, "a": -0.033}, "volume_above_measured_percent": -1.6, "magnetic_order": "ferromagnetic, undecided"}, {"method": "vdW-DF2", "program": "VASP 6.6.1", "values": {"volume": 107.46, "a": 5.99}, "minus_measured": {"volume": -4.2, "a": -0.077}, "volume_above_measured_percent": -3.8, "magnetic_order": "none"}, {"method": "vdW-DF3-opt2", "program": "VASP 6.6.1", "values": {"volume": 104.54, "a": 5.935}, "minus_measured": {"volume": -7.12, "a": -0.132}, "volume_above_measured_percent": -6.4, "magnetic_order": "none"}], "meta-GGAs": [{"method": "MS2", "program": "VASP 6.6.1", "values": {"volume": 120.6, "a": 6.225}, "minus_measured": {"volume": 8.94, "a": 0.158}, "volume_above_measured_percent": 8.0, "magnetic_order": "none"}, {"method": "revTPSS", "program": "VASP 6.6.1", "values": {"volume": 120.08, "a": 6.216}, "minus_measured": {"volume": 8.42, "a": 0.149}, "volume_above_measured_percent": 7.5, "magnetic_order": "none"}, {"method": "r²SCAN", "program": "our DFT code", "values": {"volume": 123.58, "a": 6.276}, "minus_measured": {"volume": 11.92, "a": 0.209}, "volume_above_measured_percent": 10.7, "magnetic_order": "none", "vCPU_hours": 0.067, "longest_run": "Our DFT code, r²SCAN relaxation (1 atom, 10×10×10 k-mesh, spin-polarised, 6 steps): 23 s on 4 vCPUs (AMD EPYC)"}, {"method": "r²SCAN", "program": "VASP 6.6.1", "values": {"volume": 123.52, "a": 6.275}, "minus_measured": {"volume": 11.86, "a": 0.208}, "volume_above_measured_percent": 10.6, "magnetic_order": "none"}, {"method": "r²SCAN+D3", "program": "our DFT code", "values": {"volume": 119.82, "a": 6.211}, "minus_measured": {"volume": 8.16, "a": 0.144}, "volume_above_measured_percent": 7.3, "magnetic_order": "none", "vCPU_hours": 0.081, "longest_run": "Our DFT code, r²SCAN+D3 relaxation (1 atom, 13×13×13 k-mesh, spin-polarised, 4 steps): 18 s on 4 vCPUs (AMD EPYC)"}, {"method": "r²SCAN+D4", "program": "our DFT code", "values": {"volume": 122.09, "a": 6.25}, "minus_measured": {"volume": 10.43, "a": 0.183}, "volume_above_measured_percent": 9.3, "magnetic_order": "none", "vCPU_hours": 0.12, "longest_run": "Our DFT code, r²SCAN+D4 relaxation (1 atom, 12×12×12 k-mesh, spin-polarised, 2 steps): 39 s on 4 vCPUs (Intel Xeon)"}, {"method": "r²SCAN+rVV10", "program": "our DFT code", "values": {"volume": 117.1, "a": 6.164}, "minus_measured": {"volume": 5.44, "a": 0.097}, "volume_above_measured_percent": 4.9, "magnetic_order": "none", "vCPU_hours": 0.12, "longest_run": "Our DFT code, r²SCAN+rVV10 relaxation (1 atom, 13×13×13 k-mesh, spin-polarised, 4 steps): 45 s on 4 vCPUs (Intel Xeon)"}, {"method": "r²SCAN, at 300 K with vibrations", "program": "Our DFT code; the learned potential PET-OMAD; the learned potential PET-MAD; the learned potential PET-OMat", "structure_from": "r²SCAN", "calculation": "quasi-harmonic phonons", "notes": ["Learned potentials only chose its wavevectors and screened its stability."], "values": {"volume": 131.03}, "details": {"volume": "and 123.58 without them"}, "minus_measured": {"volume": 19.37}, "vCPU_hours": 2.7, "longest_run": "Our DFT code, r²SCAN single point (8 atoms, 36 k-points): 1.9 min on 4 vCPUs (Intel Xeon)"}], "hybrid functionals": [{"method": "B3LYP", "program": "our DFT code", "values": {"volume": 124.52, "a": 6.291}, "minus_measured": {"volume": 12.86, "a": 0.224}, "volume_above_measured_percent": 11.5, "magnetic_order": "none", "vCPU_hours": 0.33, "longest_run": "Our DFT code, B3LYP relaxation (1 atom, 7×7×7 k-mesh, 4 steps): 55 s on 16 vCPUs (AMD EPYC)"}, {"method": "HSE06", "program": "our DFT code", "values": {"volume": 121.1, "a": 6.233}, "minus_measured": {"volume": 9.44, "a": 0.166}, "volume_above_measured_percent": 8.5, "magnetic_order": "none", "vCPU_hours": 0.58, "longest_run": "Our DFT code, HSE06 relaxation (1 atom, 7×7×7 k-mesh, 4 steps): 1.9 min on 16 vCPUs (AMD EPYC)"}, {"method": "HSE06+D3", "program": "our DFT code", "values": {"volume": 110.04, "a": 6.038}, "minus_measured": {"volume": -1.62, "a": -0.029}, "volume_above_measured_percent": -1.4, "magnetic_order": "none", "vCPU_hours": 0.35, "longest_run": "Our DFT code, HSE06+D3 relaxation (1 atom, 8×8×8 k-mesh, 5 steps): 50 s on 16 vCPUs (AMD EPYC)"}, {"method": "HSEsol", "program": "our DFT code", "values": {"volume": 114.98, "a": 6.127}, "minus_measured": {"volume": 3.32, "a": 0.06}, "volume_above_measured_percent": 3.0, "magnetic_order": "none", "vCPU_hours": 0.38, "longest_run": "Our DFT code, HSEsol relaxation (1 atom, 7×7×7 k-mesh, 5 steps): 69 s on 16 vCPUs (AMD EPYC)"}, {"method": "PBE0", "program": "our DFT code", "values": {"volume": 122.07, "a": 6.25}, "minus_measured": {"volume": 10.41, "a": 0.183}, "volume_above_measured_percent": 9.3, "magnetic_order": "none", "vCPU_hours": 0.32, "longest_run": "Our DFT code, PBE0 relaxation (1 atom, 7×7×7 k-mesh, 4 steps): 55 s on 16 vCPUs (AMD EPYC)"}, {"method": "r²SCAN0", "program": "our DFT code", "values": {"volume": 124.78, "a": 6.296}, "minus_measured": {"volume": 13.12, "a": 0.229}, "volume_above_measured_percent": 11.8, "magnetic_order": "none", "vCPU_hours": 0.3, "longest_run": "Our DFT code, r²SCAN0 relaxation (1 atom, 7×7×7 k-mesh, 4 steps): 52 s on 16 vCPUs (Intel Xeon)"}, {"method": "r²SCANh", "program": "our DFT code", "values": {"volume": 123.58, "a": 6.276}, "minus_measured": {"volume": 11.92, "a": 0.209}, "volume_above_measured_percent": 10.7, "magnetic_order": "none", "vCPU_hours": 0.18, "longest_run": "Our DFT code, r²SCANh relaxation (1 atom, 7×7×7 k-mesh, 2 steps): 24 s on 16 vCPUs (AMD EPYC)"}]}, "without_a_value": [{"methods": ["SCAN in VASP"], "why": "It gave no result. The electrons did not reach self-consistency."}, {"methods": ["OFR2 in VASP"], "why": "Our set-up doesn't run it."}, {"methods": ["AFQMC on the volume, on r²SCAN in our DFT code"], "why": "Our set-up doesn't run it: As it's set up here, AFQMC walks closed shells at one k-point, so it takes only an insulator without moments, and this crystal isn't one."}]}